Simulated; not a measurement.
{"formula": "Ca2CuO3", "space_group": "Immm", "property": "cell", "units": {"volume": "Å³ per atom", "a": "Å", "b": "Å", "c": "Å"}, "notes": ["The measured volume is a single paper's, mostly at room temperature, and other papers' can differ from it by 1 or 2%.", "A calculated cell leaves out zero-point and thermal expansion, unless its method names them.", "The starting structure is a measured one from the Crystallography Open Database, with 6 atoms in the primitive cell.", "The ground states with a U are in r²SCAN+U (U = 3 eV on Cu).", "Each ground state has the lowest of a few collinear magnetic orders, which needn't be the real crystal's.", "A method without structure_from relaxed the crystal itself. Its time sums all of its runs on this crystal, with any search of magnetic orders. A method with structure_from starts from that ground state, whose runs its time leaves out, and so does one with relaxed_again_from, which then relaxes the crystal by its own method. Runs on elements and free atoms, which many crystals share, are mostly left out too. Machines differ, so like runs' times can differ severalfold. K-points are counted before symmetry."], "measured": [{"quantity": "volume", "value": 12.56, "conditions": "at an unlisted temperature", "source": "Teske and Müller-Buschbaum, Zeitschrift für anorganische und allgemeine Chemie, 1971; COD 2002257"}, {"quantity": "a", "value": 3.259, "conditions": "at an unlisted temperature", "source": "Teske and Müller-Buschbaum, Zeitschrift für anorganische und allgemeine Chemie, 1971; COD 2002257"}, {"quantity": "b", "value": 3.779, "conditions": "at an unlisted temperature", "source": "Teske and Müller-Buschbaum, Zeitschrift für anorganische und allgemeine Chemie, 1971; COD 2002257"}, {"quantity": "c", "value": 12.239, "conditions": "at an unlisted temperature", "source": "Teske and Müller-Buschbaum, Zeitschrift für anorganische und allgemeine Chemie, 1971; COD 2002257"}], "calculated": {"the local density approximation": [{"method": "LDA", "program": "our DFT code", "notes": ["The ground state's runs didn't search the filling of the open d or f shell, so a state of lower energy, perhaps with a gap, may have been missed."], "values": {"volume": 11.73, "a": 3.181, "b": 3.727, "c": 11.866}, "minus_measured": {"volume": -0.83, "a": -0.078, "b": -0.052, "c": -0.373}, "volume_above_measured_percent": -6.7, "magnetic_order": "antiferromagnetic, undecided", "vCPU_hours": 0.26, "longest_run": "Our DFT code, LDA single point with band energies (12 atoms, 800 k-points, bands at 428 k-points, spin-polarised): 16 s on 16 vCPUs (AMD EPYC)"}], "GGAs": [{"method": "AM05", "program": "VASP 6.6.1", "values": {"volume": 12.29, "a": 3.243, "b": 3.784, "c": 12.023}, "minus_measured": {"volume": -0.27, "a": -0.016, "b": 0.005, "c": -0.216}, "volume_above_measured_percent": -2.1, "magnetic_order": "none"}, {"method": "BLYP", "program": "our DFT code", "values": {"volume": 13.19, "a": 3.331, "b": 3.865, "c": 12.297}, "minus_measured": {"volume": 0.63, "a": 0.072, "b": 0.086, "c": 0.058}, "volume_above_measured_percent": 5.0, "magnetic_order": "antiferromagnetic", "vCPU_hours": 1.8, "longest_run": "Our DFT code, BLYP relaxation (24 atoms, 400 k-points, spin-polarised, 5 steps): 3.6 min on 16 vCPUs (Intel Xeon)"}, {"method": "PBE", "program": "our DFT code", "values": {"volume": 12.78, "a": 3.29, "b": 3.828, "c": 12.178}, "minus_measured": {"volume": 0.22, "a": 0.031, "b": 0.049, "c": -0.061}, "volume_above_measured_percent": 1.8, "magnetic_order": "antiferromagnetic", "vCPU_hours": 1.0, "longest_run": "Our DFT code, PBE relaxation (24 atoms, 400 k-points, spin-polarised, 4 steps): 52 s on 16 vCPUs (AMD EPYC)"}, {"method": "PBEsol", "program": "our DFT code", "values": {"volume": 12.21, "a": 3.233, "b": 3.776, "c": 12.005}, "minus_measured": {"volume": -0.35, "a": -0.026, "b": -0.003, "c": -0.234}, "volume_above_measured_percent": -2.8, "magnetic_order": "antiferromagnetic", "vCPU_hours": 0.36, "longest_run": "Our DFT code, PBEsol relaxation (12 atoms, 600 k-points, spin-polarised, 4 steps): 18 s on 16 vCPUs (AMD EPYC)"}, {"method": "revPBE", "program": "our DFT code", "values": {"volume": 13.15, "a": 3.329, "b": 3.862, "c": 12.276}, "minus_measured": {"volume": 0.59, "a": 0.07, "b": 0.083, "c": 0.037}, "volume_above_measured_percent": 4.7, "magnetic_order": "antiferromagnetic", "vCPU_hours": 1.0, "longest_run": "Our DFT code, revPBE relaxation (24 atoms, 400 k-points, spin-polarised, 5 steps): 69 s on 16 vCPUs (AMD EPYC)"}, {"method": "RPBE", "program": "our DFT code", "values": {"volume": 13.29, "a": 3.343, "b": 3.874, "c": 12.313}, "minus_measured": {"volume": 0.73, "a": 0.084, "b": 0.095, "c": 0.074}, "volume_above_measured_percent": 5.8, "magnetic_order": "antiferromagnetic", "vCPU_hours": 1.1, "longest_run": "Our DFT code, RPBE single point (24 atoms, 400 k-points, spin-polarised): 68 s on 16 vCPUs (Intel Xeon)"}, {"method": "PBEsol, at 300 K with vibrations, on the crystal relaxed again in that", "program": "Our DFT code; the learned potential PET-OMat", "relaxed_again_from": "r²SCAN", "calculation": "quasi-harmonic phonons", "magnetic_order_of_its_ground_state": "antiferromagnetic", "notes": ["Learned potentials only chose its wavevectors and screened its stability."], "values": {"volume": 12.41}, "details": {"volume": "and 12.21 without them"}, "minus_measured": {"volume": -0.15}, "vCPU_hours": 9.0, "longest_run": "Our DFT code, PBEsol single point (24 atoms, 112 k-points, spin-polarised): 95 s on 16 vCPUs (Intel Xeon)"}], "GGAs with dispersion forces": [{"method": "BEEF-vdW", "program": "VASP 6.6.1", "values": {"volume": 13.01, "a": 3.303, "b": 3.848, "c": 12.281}, "minus_measured": {"volume": 0.45, "a": 0.044, "b": 0.069, "c": 0.042}, "volume_above_measured_percent": 3.6, "magnetic_order": "antiferromagnetic"}, {"method": "optB86b-vdW", "program": "VASP 6.6.1", "values": {"volume": 12.4, "a": 3.236, "b": 3.799, "c": 12.103}, "minus_measured": {"volume": -0.16, "a": -0.023, "b": 0.02, "c": -0.136}, "volume_above_measured_percent": -1.3, "magnetic_order": "antiferromagnetic"}, {"method": "optB88-vdW", "program": "VASP 6.6.1", "values": {"volume": 12.52, "a": 3.247, "b": 3.808, "c": 12.156}, "minus_measured": {"volume": -0.04, "a": -0.012, "b": 0.029, "c": -0.083}, "volume_above_measured_percent": -0.3, "magnetic_order": "antiferromagnetic"}, {"method": "PBE+D3", "program": "our DFT code", "values": {"volume": 12.37, "a": 3.234, "b": 3.795, "c": 12.096}, "minus_measured": {"volume": -0.19, "a": -0.025, "b": 0.016, "c": -0.143}, "volume_above_measured_percent": -1.5, "magnetic_order": "antiferromagnetic", "vCPU_hours": 0.4, "longest_run": "Our DFT code, PBE+D3 single point with band energies (12 atoms, 600 k-points, bands at 274 k-points, spin-polarised): 16 s on 16 vCPUs (AMD EPYC)"}, {"method": "rev-vdW-DF2", "program": "VASP 6.6.1", "values": {"volume": 12.44, "a": 3.243, "b": 3.802, "c": 12.11}, "minus_measured": {"volume": -0.12, "a": -0.016, "b": 0.023, "c": -0.129}, "volume_above_measured_percent": -0.9, "magnetic_order": "antiferromagnetic"}, {"method": "revPBE+D3", "program": "our DFT code", "values": {"volume": 12.34, "a": 3.219, "b": 3.798, "c": 12.109}, "minus_measured": {"volume": -0.22, "a": -0.04, "b": 0.019, "c": -0.13}, "volume_above_measured_percent": -1.8, "magnetic_order": "antiferromagnetic", "vCPU_hours": 4.3, "longest_run": "Our DFT code, revPBE+D3 relaxation (24 atoms, 150 k-points, spin-polarised, 5 steps): 4.4 min on 32 vCPUs (AMD EPYC)"}, {"method": "rVV10", "program": "VASP 6.6.1", "values": {"volume": 12.78, "a": 3.272, "b": 3.832, "c": 12.23}, "minus_measured": {"volume": 0.22, "a": 0.013, "b": 0.053, "c": -0.009}, "volume_above_measured_percent": 1.8, "magnetic_order": "antiferromagnetic"}, {"method": "vdW-DF-cx", "program": "VASP 6.6.1", "values": {"volume": 12.28, "a": 3.225, "b": 3.788, "c": 12.065}, "minus_measured": {"volume": -0.28, "a": -0.034, "b": 0.009, "c": -0.174}, "volume_above_measured_percent": -2.2, "magnetic_order": "antiferromagnetic"}, {"method": "vdW-DF2", "program": "VASP 6.6.1", "values": {"volume": 13.35, "a": 3.323, "b": 3.886, "c": 12.409}, "minus_measured": {"volume": 0.79, "a": 0.064, "b": 0.107, "c": 0.17}, "volume_above_measured_percent": 6.3, "magnetic_order": "antiferromagnetic"}, {"method": "vdW-DF3-opt2", "program": "VASP 6.6.1", "values": {"volume": 12.36, "a": 3.234, "b": 3.795, "c": 12.089}, "minus_measured": {"volume": -0.2, "a": -0.025, "b": 0.016, "c": -0.15}, "volume_above_measured_percent": -1.6, "magnetic_order": "antiferromagnetic"}], "meta-GGAs": [{"method": "LAK", "program": "VASP 6.6.1", "values": {"volume": 12.73, "a": 3.271, "b": 3.804, "c": 12.281}, "minus_measured": {"volume": 0.17, "a": 0.012, "b": 0.025, "c": 0.042}, "volume_above_measured_percent": 1.4, "magnetic_order": "antiferromagnetic"}, {"method": "MS2", "program": "VASP 6.6.1", "values": {"volume": 12.43, "a": 3.251, "b": 3.782, "c": 12.127}, "minus_measured": {"volume": -0.13, "a": -0.008, "b": 0.003, "c": -0.112}, "volume_above_measured_percent": -1.1, "magnetic_order": "antiferromagnetic"}, {"method": "revTPSS", "program": "VASP 6.6.1", "values": {"volume": 12.46, "a": 3.246, "b": 3.797, "c": 12.129}, "minus_measured": {"volume": -0.1, "a": -0.013, "b": 0.018, "c": -0.11}, "volume_above_measured_percent": -0.8, "magnetic_order": "antiferromagnetic"}, {"method": "r²SCAN", "program": "our DFT code", "values": {"volume": 12.4, "a": 3.248, "b": 3.774, "c": 12.142}, "minus_measured": {"volume": -0.16, "a": -0.011, "b": -0.005, "c": -0.097}, "volume_above_measured_percent": -1.3, "magnetic_order": "antiferromagnetic", "vCPU_hours": 0.48, "longest_run": "Our DFT code, r²SCAN single point with band energies (12 atoms, 288 k-points, bands at 151 k-points, spin-polarised): 70 s on 4 vCPUs (Intel Xeon Platinum 8259CL)"}, {"method": "r²SCAN", "program": "VASP 6.6.1", "values": {"volume": 12.39, "a": 3.246, "b": 3.775, "c": 12.133}, "minus_measured": {"volume": -0.17, "a": -0.013, "b": -0.004, "c": -0.106}, "volume_above_measured_percent": -1.4, "magnetic_order": "antiferromagnetic"}, {"method": "r²SCAN+D3", "program": "our DFT code", "values": {"volume": 12.22, "a": 3.223, "b": 3.76, "c": 12.101}, "minus_measured": {"volume": -0.34, "a": -0.036, "b": -0.019, "c": -0.138}, "volume_above_measured_percent": -2.7, "magnetic_order": "antiferromagnetic", "vCPU_hours": 0.45, "longest_run": "Our DFT code, r²SCAN+D3 single point (24 atoms, 84 k-points, spin-polarised, light settings): 16 s on 16 vCPUs (Intel Xeon)"}, {"method": "r²SCAN+D4", "program": "our DFT code", "values": {"volume": 12.3, "a": 3.234, "b": 3.766, "c": 12.118}, "minus_measured": {"volume": -0.26, "a": -0.025, "b": -0.013, "c": -0.121}, "volume_above_measured_percent": -2.1, "magnetic_order": "antiferromagnetic", "vCPU_hours": 0.43, "longest_run": "Our DFT code, r²SCAN+D4 single point with band energies (12 atoms, 288 k-points, bands at 151 k-points, spin-polarised): 19 s on 16 vCPUs (AMD EPYC)"}, {"method": "r²SCAN+rVV10", "program": "our DFT code", "values": {"volume": 12.27, "a": 3.228, "b": 3.764, "c": 12.114}, "minus_measured": {"volume": -0.29, "a": -0.031, "b": -0.015, "c": -0.125}, "volume_above_measured_percent": -2.3, "magnetic_order": "antiferromagnetic", "vCPU_hours": 0.45, "longest_run": "Our DFT code, r²SCAN+rVV10 single point with band energies (12 atoms, 288 k-points, bands at 151 k-points, spin-polarised): 12 s on 16 vCPUs (AMD EPYC)"}, {"method": "SCAN", "program": "VASP 6.6.1", "values": {"volume": 12.31, "a": 3.24, "b": 3.766, "c": 12.11}, "minus_measured": {"volume": -0.25, "a": -0.019, "b": -0.013, "c": -0.129}, "volume_above_measured_percent": -2.0, "magnetic_order": "antiferromagnetic"}, {"method": "r²SCAN, at 300 K with vibrations", "program": "Our DFT code; the learned potential PET-OMat", "structure_from": "r²SCAN", "calculation": "quasi-harmonic phonons", "magnetic_order_of_its_ground_state": "antiferromagnetic", "notes": ["Learned potentials only chose its wavevectors and screened its stability."], "values": {"volume": 12.6}, "details": {"volume": "and 12.40 without them"}, "minus_measured": {"volume": 0.04}, "vCPU_hours": 5.4, "longest_run": "Our DFT code, r²SCAN single point (24 atoms, 100 k-points, spin-polarised): 77 s on 16 vCPUs (AMD EPYC)"}], "functionals with a Hubbard U": [{"method": "r²SCAN+U", "program": "our DFT code", "values": {"volume": 12.43, "a": 3.242, "b": 3.776, "c": 12.183}, "minus_measured": {"volume": -0.13, "a": -0.017, "b": -0.003, "c": -0.056}, "volume_above_measured_percent": -1.1, "magnetic_order": "antiferromagnetic", "vCPU_hours": 0.46, "longest_run": "Our DFT code, r²SCAN+U single point (24 atoms, 96 k-points, spin-polarised, light settings): 89 s on 4 vCPUs (AMD EPYC 7R13)"}], "hybrid functionals": [{"method": "B3LYP", "program": "our DFT code", "values": {"volume": 12.83, "a": 3.292, "b": 3.802, "c": 12.299}, "minus_measured": {"volume": 0.27, "a": 0.033, "b": 0.023, "c": 0.06}, "volume_above_measured_percent": 2.1, "magnetic_order": "antiferromagnetic", "vCPU_hours": 2.3, "longest_run": "Our DFT code, B3LYP single point (12 atoms, 36 k-points, spin-polarised): 2.1 min on 16 vCPUs (Intel Xeon)"}, {"method": "HSE06", "program": "our DFT code", "values": {"volume": 12.49, "a": 3.256, "b": 3.771, "c": 12.208}, "minus_measured": {"volume": -0.07, "a": -0.003, "b": -0.008, "c": -0.031}, "volume_above_measured_percent": -0.6, "magnetic_order": "antiferromagnetic", "vCPU_hours": 2.4, "longest_run": "Our DFT code, HSE06 single point, with its SCF unconverged (12 atoms, 36 k-points, spin-polarised): 1.9 min on 16 vCPUs (Intel Xeon)"}, {"method": "HSE06+D3", "program": "our DFT code", "values": {"volume": 12.0, "a": 3.189, "b": 3.735, "c": 12.093}, "minus_measured": {"volume": -0.56, "a": -0.07, "b": -0.044, "c": -0.146}, "volume_above_measured_percent": -4.4, "magnetic_order": "antiferromagnetic", "vCPU_hours": 2.3, "longest_run": "Our DFT code, r²SCAN+rVV10 single point with band energies (12 atoms, 288 k-points, bands at 151 k-points, spin-polarised): 80 s on 16 vCPUs (Intel Xeon)"}, {"method": "HSEsol", "program": "our DFT code", "values": {"volume": 12.1, "a": 3.216, "b": 3.738, "c": 12.078}, "minus_measured": {"volume": -0.46, "a": -0.043, "b": -0.041, "c": -0.161}, "volume_above_measured_percent": -3.7, "magnetic_order": "antiferromagnetic", "vCPU_hours": 3.8, "longest_run": "Our DFT code, HSEsol single point with band energies (12 atoms, 60 k-points, bands at 4 k-points, spin-polarised): 3.5 min on 16 vCPUs (Intel Xeon)"}, {"method": "PBE0", "program": "our DFT code", "values": {"volume": 12.48, "a": 3.255, "b": 3.77, "c": 12.207}, "minus_measured": {"volume": -0.08, "a": -0.004, "b": -0.009, "c": -0.032}, "volume_above_measured_percent": -0.6, "magnetic_order": "antiferromagnetic", "vCPU_hours": 1.9, "longest_run": "Our DFT code, r²SCAN single point (12 atoms, 288 k-points, spin-polarised): 59 s on 4 vCPUs (AMD EPYC 7R43)"}, {"method": "r²SCAN0", "program": "our DFT code", "values": {"volume": 12.29, "a": 3.232, "b": 3.747, "c": 12.177}, "minus_measured": {"volume": -0.27, "a": -0.027, "b": -0.032, "c": -0.062}, "volume_above_measured_percent": -2.2, "magnetic_order": "antiferromagnetic", "vCPU_hours": 1.9, "longest_run": "Our DFT code, r²SCAN0 relaxation (12 atoms, 36 k-points, spin-polarised, 5 steps): 81 s on 16 vCPUs (Intel Xeon)"}, {"method": "r²SCANh", "program": "our DFT code", "values": {"volume": 12.36, "a": 3.241, "b": 3.761, "c": 12.164}, "minus_measured": {"volume": -0.2, "a": -0.018, "b": -0.018, "c": -0.075}, "volume_above_measured_percent": -1.6, "magnetic_order": "antiferromagnetic", "vCPU_hours": 2.1, "longest_run": "Our DFT code, r²SCANh single point (12 atoms, 36 k-points, spin-polarised): 1.8 min on 16 vCPUs (AMD EPYC)"}]}, "without_a_value": [{"methods": ["OFR2 in VASP"], "why": "Our set-up doesn't run it."}, {"methods": ["AFQMC on the volume, on r²SCAN in our DFT code"], "why": "Our set-up doesn't run it: As it's set up here, AFQMC walks closed shells at one k-point, so it takes only an insulator without moments, and this crystal isn't one."}]}